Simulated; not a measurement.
{"formula": "K3SbS4", "space_group": "Cmc2_1", "property": "cell", "units": {"volume": "Å³ per atom", "a": "Å", "b": "Å", "c": "Å"}, "notes": ["The measured volume is a single paper's, mostly at room temperature, and other papers' can differ from it by 1 or 2%.", "A calculated cell leaves out zero-point and thermal expansion, unless its method names them.", "The starting structure is a measured one from the Crystallography Open Database, with 16 atoms in the primitive cell.", "A method without structure_from relaxed the crystal itself. Its time sums all of its runs on this crystal, with any search of magnetic orders. A method with structure_from starts from that ground state, whose runs its time leaves out, and so does one with relaxed_again_from, which then relaxes the crystal by its own method. Runs on elements and free atoms, which many crystals share, are mostly left out too. Machines differ, so like runs' times can differ severalfold. K-points are counted before symmetry."], "measured": [{"quantity": "volume", "value": 29.12, "conditions": "at an unlisted temperature", "source": "Bensch and Dürichen, Zeitschrift für Kristallographie - New Crystal Structures 212, 95, 1997; COD 8103946"}, {"quantity": "a", "value": 10.712, "conditions": "at an unlisted temperature", "source": "Bensch and Dürichen, Zeitschrift für Kristallographie - New Crystal Structures 212, 95, 1997; COD 8103946"}, {"quantity": "b", "value": 11.289, "conditions": "at an unlisted temperature", "source": "Bensch and Dürichen, Zeitschrift für Kristallographie - New Crystal Structures 212, 95, 1997; COD 8103946"}, {"quantity": "c", "value": 7.705, "conditions": "at an unlisted temperature", "source": "Bensch and Dürichen, Zeitschrift für Kristallographie - New Crystal Structures 212, 95, 1997; COD 8103946"}], "calculated": {"the local density approximation": [{"method": "LDA", "program": "our DFT code", "values": {"volume": 26.42, "a": 10.316, "b": 10.969, "c": 7.471}, "minus_measured": {"volume": -2.7, "a": -0.396, "b": -0.32, "c": -0.234}, "volume_above_measured_percent": -9.3, "vCPU_hours": 0.067, "longest_run": "Our DFT code, LDA single point (16 atoms, 3×3×3 k-mesh, spin-polarised): 14 s on 4 vCPUs (AMD EPYC)"}], "GGAs": [{"method": "AM05", "program": "VASP 6.6.1", "values": {"volume": 30.04, "a": 10.788, "b": 11.481, "c": 7.76}, "minus_measured": {"volume": 0.92, "a": 0.076, "b": 0.192, "c": 0.055}, "volume_above_measured_percent": 3.2}, {"method": "BLYP", "program": "our DFT code", "values": {"volume": 32.92, "a": 11.19, "b": 11.805, "c": 7.974}, "minus_measured": {"volume": 3.8, "a": 0.478, "b": 0.516, "c": 0.269}, "volume_above_measured_percent": 13.1, "vCPU_hours": 0.077, "longest_run": "Our DFT code, BLYP single point with band energies (16 atoms, 3×3×3 k-mesh, bands at 40 k-points): 18 s on 4 vCPUs (AMD EPYC)"}, {"method": "PBE", "program": "our DFT code", "values": {"volume": 30.78, "a": 10.898, "b": 11.551, "c": 7.823}, "minus_measured": {"volume": 1.66, "a": 0.186, "b": 0.262, "c": 0.118}, "volume_above_measured_percent": 5.7, "vCPU_hours": 0.07, "longest_run": "Our DFT code, PBE single point with band energies (16 atoms, 3×3×3 k-mesh, bands at 43 k-points): 18 s on 4 vCPUs (AMD EPYC)"}, {"method": "PBEsol", "program": "our DFT code", "values": {"volume": 28.51, "a": 10.586, "b": 11.266, "c": 7.648}, "minus_measured": {"volume": -0.61, "a": -0.126, "b": -0.023, "c": -0.057}, "volume_above_measured_percent": -2.1, "vCPU_hours": 0.067, "longest_run": "Our DFT code, PBEsol single point (16 atoms, 3×3×3 k-mesh, spin-polarised): 14 s on 4 vCPUs (AMD EPYC)"}, {"method": "revPBE", "program": "our DFT code", "values": {"volume": 33.21, "a": 11.243, "b": 11.817, "c": 7.998}, "minus_measured": {"volume": 4.09, "a": 0.531, "b": 0.528, "c": 0.293}, "volume_above_measured_percent": 14.0, "vCPU_hours": 0.077, "longest_run": "Our DFT code, revPBE single point with band energies (16 atoms, 3×3×3 k-mesh, bands at 40 k-points): 18 s on 4 vCPUs (AMD EPYC)"}, {"method": "RPBE", "program": "our DFT code", "values": {"volume": 33.71, "a": 11.31, "b": 11.871, "c": 8.035}, "minus_measured": {"volume": 4.59, "a": 0.598, "b": 0.582, "c": 0.33}, "volume_above_measured_percent": 15.8, "vCPU_hours": 0.096, "longest_run": "Our DFT code, RPBE single point (16 atoms, 96 k-points): 16 s on 4 vCPUs (AMD EPYC)"}], "GGAs with dispersion forces": [{"method": "BEEF-vdW", "program": "VASP 6.6.1", "values": {"volume": 31.25, "a": 10.981, "b": 11.575, "c": 7.869}, "minus_measured": {"volume": 2.13, "a": 0.269, "b": 0.286, "c": 0.164}, "volume_above_measured_percent": 7.3}, {"method": "optB86b-vdW", "program": "VASP 6.6.1", "values": {"volume": 28.35, "a": 10.597, "b": 11.199, "c": 7.645}, "minus_measured": {"volume": -0.77, "a": -0.115, "b": -0.09, "c": -0.06}, "volume_above_measured_percent": -2.6}, {"method": "optB88-vdW", "program": "VASP 6.6.1", "values": {"volume": 28.58, "a": 10.641, "b": 11.213, "c": 7.666}, "minus_measured": {"volume": -0.54, "a": -0.071, "b": -0.076, "c": -0.039}, "volume_above_measured_percent": -1.8}, {"method": "PBE+D3", "program": "our DFT code", "values": {"volume": 28.13, "a": 10.566, "b": 11.172, "c": 7.627}, "minus_measured": {"volume": -0.99, "a": -0.146, "b": -0.117, "c": -0.078}, "volume_above_measured_percent": -3.4, "vCPU_hours": 0.068, "longest_run": "Our DFT code, PBE+D3 single point (16 atoms, 96 k-points): 14 s on 4 vCPUs (AMD EPYC)"}, {"method": "rev-vdW-DF2", "program": "VASP 6.6.1", "values": {"volume": 28.57, "a": 10.62, "b": 11.239, "c": 7.661}, "minus_measured": {"volume": -0.55, "a": -0.092, "b": -0.05, "c": -0.044}, "volume_above_measured_percent": -1.9}, {"method": "revPBE+D3", "program": "our DFT code", "values": {"volume": 27.85, "a": 10.557, "b": 11.091, "c": 7.612}, "minus_measured": {"volume": -1.27, "a": -0.155, "b": -0.198, "c": -0.093}, "volume_above_measured_percent": -4.3, "vCPU_hours": 0.068, "longest_run": "Our DFT code, revPBE+D3 single point (16 atoms, 96 k-points): 14 s on 4 vCPUs (AMD EPYC)"}, {"method": "rVV10", "program": "VASP 6.6.1", "values": {"volume": 28.65, "a": 10.622, "b": 11.254, "c": 7.669}, "minus_measured": {"volume": -0.47, "a": -0.09, "b": -0.035, "c": -0.036}, "volume_above_measured_percent": -1.6}, {"method": "vdW-DF-cx", "program": "VASP 6.6.1", "values": {"volume": 28.48, "a": 10.596, "b": 11.231, "c": 7.658}, "minus_measured": {"volume": -0.64, "a": -0.116, "b": -0.058, "c": -0.047}, "volume_above_measured_percent": -2.2}, {"method": "vdW-DF2", "program": "VASP 6.6.1", "values": {"volume": 30.76, "a": 10.896, "b": 11.528, "c": 7.838}, "minus_measured": {"volume": 1.64, "a": 0.184, "b": 0.239, "c": 0.133}, "volume_above_measured_percent": 5.7}, {"method": "vdW-DF3-opt2", "program": "VASP 6.6.1", "values": {"volume": 28.16, "a": 10.562, "b": 11.186, "c": 7.626}, "minus_measured": {"volume": -0.96, "a": -0.15, "b": -0.103, "c": -0.079}, "volume_above_measured_percent": -3.3}], "meta-GGAs": [{"method": "LAK", "program": "VASP 6.6.1", "values": {"volume": 29.29, "a": 10.693, "b": 11.388, "c": 7.697}, "minus_measured": {"volume": 0.17, "a": -0.019, "b": 0.099, "c": -0.008}, "volume_above_measured_percent": 0.6}, {"method": "MS2", "program": "VASP 6.6.1", "values": {"volume": 29.43, "a": 10.695, "b": 11.396, "c": 7.726}, "minus_measured": {"volume": 0.31, "a": -0.017, "b": 0.107, "c": 0.021}, "volume_above_measured_percent": 1.1, "notes_on_the_results": {"notes": ["With the PAW file Sb_sv_GW, MS2's forces can be rough on this run's grid, so the atoms' positions and the cell may be slightly off, and with them the gap and its edges' k-points."]}}, {"method": "r²SCAN", "program": "our DFT code", "values": {"volume": 29.45, "a": 10.723, "b": 11.382, "c": 7.721}, "minus_measured": {"volume": 0.33, "a": 0.011, "b": 0.093, "c": 0.016}, "volume_above_measured_percent": 1.1, "vCPU_hours": 0.16, "longest_run": "Our DFT code, r²SCAN single point (16 atoms, 96 k-points): 18 s on 4 vCPUs (AMD EPYC)"}, {"method": "r²SCAN+D3", "program": "our DFT code", "values": {"volume": 28.32, "a": 10.579, "b": 11.223, "c": 7.634}, "minus_measured": {"volume": -0.8, "a": -0.133, "b": -0.066, "c": -0.071}, "volume_above_measured_percent": -2.7, "vCPU_hours": 0.13, "longest_run": "Our DFT code, r²SCAN+D3 single point (16 atoms, 96 k-points): 17 s on 4 vCPUs (AMD EPYC)"}, {"method": "r²SCAN+D4", "program": "our DFT code", "values": {"volume": 28.81, "a": 10.642, "b": 11.292, "c": 7.672}, "minus_measured": {"volume": -0.31, "a": -0.07, "b": 0.003, "c": -0.033}, "volume_above_measured_percent": -1.1, "vCPU_hours": 0.17, "longest_run": "Our DFT code, r²SCAN+D4 single point with band energies (16 atoms, 3×3×3 k-mesh, bands at 49 k-points): 18 s on 16 vCPUs (AMD EPYC)"}, {"method": "r²SCAN+rVV10", "program": "our DFT code", "values": {"volume": 28.38, "a": 10.585, "b": 11.229, "c": 7.64}, "minus_measured": {"volume": -0.74, "a": -0.127, "b": -0.06, "c": -0.065}, "volume_above_measured_percent": -2.5, "vCPU_hours": 0.24, "longest_run": "Our DFT code, r²SCAN+rVV10 single point (16 atoms, 3×3×3 k-mesh, spin-polarised): 79 s on 4 vCPUs (AMD EPYC 7R43)"}, {"method": "r²SCAN-L", "program": "VASP 6.6.1", "values": {"volume": 28.9, "a": 10.619, "b": 11.341, "c": 7.68}, "minus_measured": {"volume": -0.22, "a": -0.093, "b": 0.052, "c": -0.025}, "volume_above_measured_percent": -0.7}, {"method": "SCAN", "program": "VASP 6.6.1", "values": {"volume": 29.02, "a": 10.657, "b": 11.351, "c": 7.677}, "minus_measured": {"volume": -0.1, "a": -0.055, "b": 0.062, "c": -0.028}, "volume_above_measured_percent": -0.3}], "hybrid functionals": [{"method": "B3LYP", "program": "our DFT code", "values": {"volume": 31.8, "a": 11.054, "b": 11.673, "c": 7.886}, "minus_measured": {"volume": 2.68, "a": 0.342, "b": 0.384, "c": 0.181}, "volume_above_measured_percent": 9.2, "vCPU_hours": 0.92, "longest_run": "Our DFT code, B3LYP relaxation (16 atoms, 3×3×3 k-mesh, 6 steps): 98 s on 16 vCPUs (Intel Xeon)"}, {"method": "HSE06", "program": "our DFT code", "values": {"volume": 30.23, "a": 10.835, "b": 11.482, "c": 7.774}, "minus_measured": {"volume": 1.11, "a": 0.123, "b": 0.193, "c": 0.069}, "volume_above_measured_percent": 3.8, "vCPU_hours": 0.98, "longest_run": "Our DFT code, HSE06 relaxation (16 atoms, 3×3×3 k-mesh, 6 steps): 92 s on 16 vCPUs (Intel Xeon)"}, {"method": "HSE06+D3", "program": "our DFT code", "values": {"volume": 27.13, "a": 10.449, "b": 11.032, "c": 7.532}, "minus_measured": {"volume": -1.99, "a": -0.263, "b": -0.257, "c": -0.173}, "volume_above_measured_percent": -6.8, "vCPU_hours": 0.89, "longest_run": "Our DFT code, r²SCAN+rVV10 single point (16 atoms, 3×3×3 k-mesh, spin-polarised): 79 s on 4 vCPUs (AMD EPYC 7R43)"}, {"method": "HSEsol", "program": "our DFT code", "values": {"volume": 28.65, "a": 10.621, "b": 11.283, "c": 7.65}, "minus_measured": {"volume": -0.47, "a": -0.091, "b": -0.006, "c": -0.055}, "volume_above_measured_percent": -1.6, "vCPU_hours": 2.3, "longest_run": "Our DFT code, HSEsol relaxation (16 atoms, 3×3×3 k-mesh, 4 steps): 5.8 min on 16 vCPUs (AMD EPYC)"}, {"method": "PBE0", "program": "our DFT code", "values": {"volume": 30.14, "a": 10.82, "b": 11.474, "c": 7.768}, "minus_measured": {"volume": 1.02, "a": 0.108, "b": 0.185, "c": 0.063}, "volume_above_measured_percent": 3.5, "vCPU_hours": 0.8, "longest_run": "Our DFT code, PBE0 relaxation (16 atoms, 3×3×3 k-mesh, 5 steps): 1.7 min on 16 vCPUs (AMD EPYC)"}, {"method": "r²SCAN0", "program": "our DFT code", "values": {"volume": 29.3, "a": 10.705, "b": 11.367, "c": 7.704}, "minus_measured": {"volume": 0.18, "a": -0.007, "b": 0.078, "c": -0.001}, "volume_above_measured_percent": 0.6, "vCPU_hours": 0.78, "longest_run": "Our DFT code, r²SCAN0 relaxation (16 atoms, 3×3×3 k-mesh, 5 steps): 89 s on 16 vCPUs (Intel Xeon)"}, {"method": "r²SCANh", "program": "our DFT code", "values": {"volume": 29.38, "a": 10.716, "b": 11.374, "c": 7.713}, "minus_measured": {"volume": 0.26, "a": 0.004, "b": 0.085, "c": 0.008}, "volume_above_measured_percent": 0.9, "vCPU_hours": 0.61, "longest_run": "Our DFT code, r²SCANh relaxation (16 atoms, 3×3×3 k-mesh, 4 steps): 69 s on 16 vCPUs (Intel Xeon)"}]}, "without_a_value": [{"methods": ["OFR2 in VASP"], "why": "Our set-up doesn't run it."}]}